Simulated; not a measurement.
{"formula": "CoSi", "space_group": "P2_13", "property": "sound and Debye temperature", "units": {"Debye temperature": "K"}, "notes": ["The starting structure is a measured one from the Crystallography Open Database, with 8 atoms in the primitive cell.", "Each ground state has the lowest of a few collinear magnetic orders, which needn't be the real crystal's.", "A method without structure_from relaxed the crystal itself. Its time sums all of its runs on this crystal, with any search of magnetic orders. A method with structure_from starts from that ground state, whose runs its time leaves out, and so does one with relaxed_again_from, which then relaxes the crystal by its own method. Runs on elements and free atoms, which many crystals share, are mostly left out too. Machines differ, so like runs' times can differ severalfold. K-points are counted before symmetry."], "notes_on_several_methods": [{"methods": ["B3LYP, from the polycrystal's moduli", "PBE0, from the polycrystal's moduli", "r²SCAN0, from the polycrystal's moduli", "r²SCANh, from the polycrystal's moduli"], "note": "With unscreened exchange a metal's shear constants may be further off."}, {"methods": "all", "note": "Those differ slightly, which adds to the error of any difference between the runs, and can by itself fail a check."}], "caution": "Some of these results are doubtful; see the notes after them.", "measured": [{"quantity": "Debye temperature", "value": 625, "conditions": "from the elastic constants, on a single crystal", "source": "quoted by the paper “Thermodynamic, elastic, and electronic properties of substances with a chiral crystal structure: MnSi, FeSi, and CoSi”"}], "calculated": {"hybrid functionals": [{"method": "B3LYP, from the polycrystal's moduli", "program": "dft", "structure_from": "B3LYP", "calculation": "small strains in a hybrid", "notes": ["The DFT code strained the relaxed crystal in B3LYP. Its stresses are corrected for a coarse k-mesh by runs of r²SCAN."], "caution": "Some of these results are doubtful; see the notes after them.", "values": {"Debye temperature": 604}, "minus_measured": {"Debye temperature": -21}, "vCPU_hours": 4.6, "longest_run": "r²SCAN relaxation in a fixed cell for the elastic constants (8 atoms, 15×15×15 k-mesh, 5 steps): 4.0 min on 16 vCPUs (Intel Xeon)", "notes_on_the_results": {"notes": ["With 250 k-points on the coarse mesh in place of 128, the bulk and shear moduli are 198 and 109 GPa, and single strains' stiffnesses move by up to 1%."]}}, {"method": "HSE06, from the polycrystal's moduli", "program": "dft", "structure_from": "HSE06", "calculation": "small strains in HSE06", "magnetic_order_of_its_ground_state": "ferromagnetic", "values": {"Debye temperature": 618}, "minus_measured": {"Debye temperature": -7}, "vCPU_hours": 59, "longest_run": "r²SCAN single point for the elastic constants, with its SCF unconverged (8 atoms, 15×15×15 k-mesh, spin-polarised): 43 min on 16 vCPUs (Intel Xeon)", "notes_on_the_results": {"notes": ["The DFT code strained the relaxed crystal in HSE06. Its largest moment is 1.17 μB. Its stresses are corrected for a coarse k-mesh by runs of r²SCAN.", "With 250 k-points on the coarse mesh in place of 128, the bulk and shear moduli are 208 and 118 GPa, and single strains' stiffnesses move by up to 5%."]}}, {"method": "HSEsol, from the polycrystal's moduli", "program": "dft", "structure_from": "HSEsol", "calculation": "small strains in a hybrid", "notes": ["The DFT code strained the relaxed crystal in HSEsol. Its stresses are corrected for a coarse k-mesh by runs of r²SCAN."], "caution": "Some of these results are doubtful; see the notes after them.", "values": {"Debye temperature": 688}, "minus_measured": {"Debye temperature": 63}, "vCPU_hours": 4.3, "longest_run": "r²SCAN relaxation in a fixed cell for the elastic constants (8 atoms, 16×16×16 k-mesh, 4 steps): 3.7 min on 16 vCPUs (Intel Xeon)", "notes_on_the_results": {"notes": ["With 250 k-points on the coarse mesh in place of 128, the bulk and shear moduli are 271 and 144 GPa, and single strains' stiffnesses move by up to 1%."]}}, {"method": "PBE0, from the polycrystal's moduli", "program": "dft", "structure_from": "PBE0", "calculation": "small strains in a hybrid", "magnetic_order_of_its_ground_state": "ferromagnetic", "notes": ["The DFT code strained the relaxed crystal in PBE0. Its largest moment is 1.17 μB. Its stresses are corrected for a coarse k-mesh by runs of r²SCAN."], "caution": "Some of these results are doubtful; see the notes after them.", "values": {"Debye temperature": 609}, "minus_measured": {"Debye temperature": -16}, "vCPU_hours": 42, "longest_run": "r²SCAN relaxation in a fixed cell for the elastic constants, with its SCF unconverged (8 atoms, 15×15×15 k-mesh, spin-polarised): 26 min on 16 vCPUs (AMD EPYC)", "notes_on_the_results": {"notes": ["With 250 k-points on the coarse mesh in place of 128, the bulk and shear moduli are 212 and 119 GPa, and single strains' stiffnesses move by up to 13%."]}}, {"method": "r²SCAN0, from the polycrystal's moduli", "program": "dft", "structure_from": "r²SCAN0", "calculation": "small strains in a hybrid", "magnetic_order_of_its_ground_state": "ferromagnetic", "caution": "Some of these results are doubtful; see the notes after them.", "values": {"Debye temperature": 626}, "minus_measured": {"Debye temperature": 1}, "vCPU_hours": 37, "longest_run": "r²SCAN relaxation in a fixed cell for the elastic constants, with its SCF unconverged (8 atoms, 15×15×15 k-mesh, spin-polarised): 21 min on 16 vCPUs (AMD EPYC)", "notes_on_the_results": {"notes": ["The DFT code strained the relaxed crystal in r²SCAN0. Its largest moment is 1.23 μB. Its stresses are corrected for a coarse k-mesh by runs of r²SCAN.", "With 250 k-points on the coarse mesh in place of 128, the bulk and shear moduli are 216 and 124 GPa, and single strains' stiffnesses move by up to 10%."]}}, {"method": "r²SCANh, from the polycrystal's moduli", "program": "dft", "structure_from": "r²SCANh", "calculation": "small strains in a hybrid", "notes": ["The DFT code strained the relaxed crystal in r²SCANh. Its stresses are corrected for a coarse k-mesh by runs of r²SCAN."], "caution": "Some of these results are doubtful; see the notes after them.", "values": {"Debye temperature": 683}, "minus_measured": {"Debye temperature": 58}, "vCPU_hours": 4.5, "longest_run": "r²SCAN relaxation in a fixed cell for the elastic constants (8 atoms, 16×16×16 k-mesh, 5 steps): 5.8 min on 16 vCPUs (Intel Xeon)", "notes_on_the_results": {"notes": ["With 250 k-points on the coarse mesh in place of 128, the bulk and shear moduli are 260 and 141 GPa, and single strains' stiffnesses move by up to 1%."]}}]}, "without_a_value": [{"methods": ["small strains in HSE06, on HSE06+D3"], "why": "It ran, and gave no value of this that we count. Its report says: There are no reliable elastic constants in HSE06+D3. A strained cell lies 56.1 meV per atom lower than it would if its stress were linear in the strain, so the stresses give no reliable elastic constants. That can happen where a strain lets an open shell's orbitals or spins settle into another state, or where the crystal is near an instability."}], "notes_on_the_results": {"notes_on_several_methods": [{"methods": ["B3LYP, from the polycrystal's moduli", "HSEsol, from the polycrystal's moduli", "PBE0, from the polycrystal's moduli", "r²SCAN0, from the polycrystal's moduli", "r²SCANh, from the polycrystal's moduli"], "note": "r²SCAN has next to no gap there, so that correction is rough."}]}}